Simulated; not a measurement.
{"formula": "PrAs", "space_group": "Fm-3m", "property": "cell", "units": {"volume": "Å³ per atom", "a": "Å"}, "notes": ["The measured volume is a single paper's, mostly at room temperature, and other papers' can differ from it by 1 or 2%.", "A calculated cell leaves out zero-point and thermal expansion, unless its method names them.", "The starting structure is a measured one from the Crystallography Open Database, with 2 atoms in the primitive cell.", "Our PAW files hold the 4f electrons of Pr in the core, as those of a trivalent ion, so its 4f moments and levels are left out unless a method treats that shell by name.", "A method without structure_from relaxed the crystal itself. Its time sums all of its runs on this crystal, with any search of magnetic orders. A method with structure_from starts from that ground state, whose runs its time leaves out, and so does one with relaxed_again_from, which then relaxes the crystal by its own method. Runs on elements and free atoms, which many crystals share, are mostly left out too. Machines differ, so like runs' times can differ severalfold. K-points are counted before symmetry."], "measured": [{"quantity": "volume", "value": 26.96, "conditions": "at an unlisted temperature", "source": "Wyckoff, Crystal Structures, volume 1, 1963; COD 9008698"}, {"quantity": "a", "value": 5.997, "conditions": "at an unlisted temperature", "source": "Wyckoff, Crystal Structures, volume 1, 1963; COD 9008698"}], "calculated": {"the local density approximation": [{"method": "LDA", "program": "our DFT code", "values": {"volume": 26.41, "a": 5.956}, "minus_measured": {"volume": -0.55, "a": -0.041}, "volume_above_measured_percent": -2.0, "vCPU_hours": 0.028, "longest_run": "Our DFT code, LDA relaxation (2 atoms, 16×16×16 k-mesh, 4 steps): 10 s on 4 vCPUs (AMD EPYC)"}], "GGAs": [{"method": "AM05", "program": "VASP 6.6.1", "values": {"volume": 27.07, "a": 6.005}, "minus_measured": {"volume": 0.11, "a": 0.008}, "volume_above_measured_percent": 0.4}, {"method": "BLYP", "program": "our DFT code", "values": {"volume": 29.72, "a": 6.195}, "minus_measured": {"volume": 2.76, "a": 0.198}, "volume_above_measured_percent": 10.2, "vCPU_hours": 0.041, "longest_run": "Our DFT code, BLYP relaxation (2 atoms, 12×12×12 k-mesh, 6 steps): 8 s on 4 vCPUs (AMD EPYC)"}, {"method": "PBE", "program": "VASP 6.6.1", "values": {"volume": 28.18, "a": 6.086}, "minus_measured": {"volume": 1.22, "a": 0.089}, "volume_above_measured_percent": 4.5}, {"method": "PBE", "program": "our DFT code", "values": {"volume": 28.22, "a": 6.089}, "minus_measured": {"volume": 1.26, "a": 0.092}, "volume_above_measured_percent": 4.7, "vCPU_hours": 0.026, "longest_run": "Our DFT code, PBE relaxation (2 atoms, 16×16×16 k-mesh, 4 steps): 10 s on 4 vCPUs (Intel Xeon)"}, {"method": "PBEsol", "program": "our DFT code", "values": {"volume": 27.07, "a": 6.005}, "minus_measured": {"volume": 0.11, "a": 0.008}, "volume_above_measured_percent": 0.4, "vCPU_hours": 0.024, "longest_run": "Our DFT code, PBEsol relaxation (2 atoms, 16×16×16 k-mesh, 4 steps): 6 s on 4 vCPUs (AMD EPYC)"}, {"method": "PBEsol", "program": "VASP 6.6.1", "values": {"volume": 27.02, "a": 6.002}, "minus_measured": {"volume": 0.06, "a": 0.005}, "volume_above_measured_percent": 0.2}, {"method": "revPBE", "program": "our DFT code", "values": {"volume": 28.76, "a": 6.128}, "minus_measured": {"volume": 1.8, "a": 0.131}, "volume_above_measured_percent": 6.7, "vCPU_hours": 0.029, "longest_run": "Our DFT code, revPBE relaxation (2 atoms, 15×15×15 k-mesh, 2 steps): 11 s on 4 vCPUs (Intel Xeon)"}, {"method": "RPBE", "program": "our DFT code", "values": {"volume": 28.97, "a": 6.143}, "minus_measured": {"volume": 2.01, "a": 0.146}, "volume_above_measured_percent": 7.5, "vCPU_hours": 0.024, "longest_run": "Our DFT code, RPBE relaxation (2 atoms, 12×12×12 k-mesh, 5 steps): 7 s on 4 vCPUs (AMD EPYC)"}], "GGAs with dispersion forces": [{"method": "BEEF-vdW", "program": "VASP 6.6.1", "values": {"volume": 28.51, "a": 6.11}, "minus_measured": {"volume": 1.55, "a": 0.113}, "volume_above_measured_percent": 5.8}, {"method": "optB86b-vdW", "program": "VASP 6.6.1", "values": {"volume": 27.59, "a": 6.044}, "minus_measured": {"volume": 0.63, "a": 0.047}, "volume_above_measured_percent": 2.4}, {"method": "optB88-vdW", "program": "VASP 6.6.1", "values": {"volume": 28.06, "a": 6.078}, "minus_measured": {"volume": 1.1, "a": 0.081}, "volume_above_measured_percent": 4.1}, {"method": "PBE+D3", "program": "our DFT code", "values": {"volume": 27.26, "a": 6.02}, "minus_measured": {"volume": 0.3, "a": 0.023}, "volume_above_measured_percent": 1.1, "vCPU_hours": 0.028, "longest_run": "Our DFT code, PBE+D3 relaxation (2 atoms, 16×16×16 k-mesh, 4 steps): 7 s on 4 vCPUs (AMD EPYC)"}, {"method": "rev-vdW-DF2", "program": "VASP 6.6.1", "values": {"volume": 27.68, "a": 6.05}, "minus_measured": {"volume": 0.72, "a": 0.053}, "volume_above_measured_percent": 2.7}, {"method": "revPBE+D3", "program": "our DFT code", "values": {"volume": 26.94, "a": 5.996}, "minus_measured": {"volume": -0.02, "a": -0.001}, "volume_above_measured_percent": -0.1, "vCPU_hours": 0.029, "longest_run": "Our DFT code, revPBE+D3 relaxation (2 atoms, 16×16×16 k-mesh, 4 steps): 12 s on 4 vCPUs (Intel Xeon)"}, {"method": "rVV10", "program": "VASP 6.6.1", "values": {"volume": 28.78, "a": 6.129}, "minus_measured": {"volume": 1.82, "a": 0.132}, "volume_above_measured_percent": 6.8}, {"method": "vdW-DF-cx", "program": "VASP 6.6.1", "values": {"volume": 27.23, "a": 6.017}, "minus_measured": {"volume": 0.27, "a": 0.02}, "volume_above_measured_percent": 1.0}, {"method": "vdW-DF2", "program": "VASP 6.6.1", "values": {"volume": 30.42, "a": 6.243}, "minus_measured": {"volume": 3.46, "a": 0.246}, "volume_above_measured_percent": 12.8}, {"method": "vdW-DF3-opt2", "program": "VASP 6.6.1", "values": {"volume": 27.56, "a": 6.041}, "minus_measured": {"volume": 0.6, "a": 0.044}, "volume_above_measured_percent": 2.2}], "meta-GGAs": [{"method": "LAK", "program": "VASP 6.6.1", "values": {"volume": 29.43, "a": 6.175}, "minus_measured": {"volume": 2.47, "a": 0.178}, "volume_above_measured_percent": 9.2}, {"method": "MS2", "program": "VASP 6.6.1", "values": {"volume": 27.43, "a": 6.032}, "minus_measured": {"volume": 0.47, "a": 0.035}, "volume_above_measured_percent": 1.7}, {"method": "OFR2", "program": "VASP 6.6.1", "values": {"volume": 27.36, "a": 6.027}, "minus_measured": {"volume": 0.4, "a": 0.03}, "volume_above_measured_percent": 1.5}, {"method": "revTPSS", "program": "VASP 6.6.1", "values": {"volume": 27.59, "a": 6.043}, "minus_measured": {"volume": 0.63, "a": 0.046}, "volume_above_measured_percent": 2.3}, {"method": "r²SCAN", "program": "our DFT code", "values": {"volume": 28.28, "a": 6.093}, "minus_measured": {"volume": 1.32, "a": 0.096}, "volume_above_measured_percent": 4.9, "vCPU_hours": 0.051, "longest_run": "Our DFT code, r²SCAN relaxation (2 atoms, 16×16×16 k-mesh, 4 steps): 8 s on 4 vCPUs (AMD EPYC)"}, {"method": "r²SCAN", "program": "VASP 6.6.1", "values": {"volume": 28.24, "a": 6.09}, "minus_measured": {"volume": 1.28, "a": 0.093}, "volume_above_measured_percent": 4.7}, {"method": "r²SCAN+D3", "program": "our DFT code", "values": {"volume": 27.85, "a": 6.062}, "minus_measured": {"volume": 0.89, "a": 0.065}, "volume_above_measured_percent": 3.3, "vCPU_hours": 0.041, "longest_run": "Our DFT code, r²SCAN+D3 relaxation (2 atoms, 12×12×12 k-mesh, 4 steps): 12 s on 4 vCPUs (AMD EPYC)"}, {"method": "r²SCAN+D4", "program": "our DFT code", "values": {"volume": 28.04, "a": 6.076}, "minus_measured": {"volume": 1.08, "a": 0.079}, "volume_above_measured_percent": 4.0, "vCPU_hours": 0.048, "longest_run": "Our DFT code, r²SCAN+D4 relaxation (2 atoms, 16×16×16 k-mesh, 4 steps): 13 s on 4 vCPUs (Intel Xeon)"}, {"method": "r²SCAN+rVV10", "program": "our DFT code", "values": {"volume": 27.93, "a": 6.068}, "minus_measured": {"volume": 0.97, "a": 0.071}, "volume_above_measured_percent": 3.6, "vCPU_hours": 0.072, "longest_run": "Our DFT code, r²SCAN+rVV10 single point (2 atoms, 1,024 k-points, spin-polarised, light settings): 16 s on 4 vCPUs (Intel Xeon)"}, {"method": "r²SCAN-L", "program": "VASP 6.6.1", "values": {"volume": 28.22, "a": 6.089}, "minus_measured": {"volume": 1.26, "a": 0.092}, "volume_above_measured_percent": 4.7}, {"method": "SCAN", "program": "VASP 6.6.1", "values": {"volume": 28.07, "a": 6.078}, "minus_measured": {"volume": 1.11, "a": 0.081}, "volume_above_measured_percent": 4.1}], "hybrid functionals": [{"method": "B3LYP", "program": "our DFT code", "values": {"volume": 29.28, "a": 6.165}, "minus_measured": {"volume": 2.32, "a": 0.168}, "volume_above_measured_percent": 8.6, "vCPU_hours": 0.78, "longest_run": "Our DFT code, B3LYP relaxation (2 atoms, 9×9×9 k-mesh, 4 steps): 2.8 min on 16 vCPUs (Intel Xeon)"}, {"method": "HSE06", "program": "our DFT code", "values": {"volume": 28.08, "a": 6.079}, "minus_measured": {"volume": 1.12, "a": 0.082}, "volume_above_measured_percent": 4.2, "vCPU_hours": 0.48, "longest_run": "Our DFT code, HSE06 relaxation (2 atoms, 9×9×9 k-mesh, 4 steps): 97 s on 16 vCPUs (AMD EPYC)"}, {"method": "HSE06+D3", "program": "our DFT code", "values": {"volume": 26.77, "a": 5.983}, "minus_measured": {"volume": -0.19, "a": -0.014}, "volume_above_measured_percent": -0.7, "vCPU_hours": 0.52, "longest_run": "Our DFT code, HSE06+D3 relaxation (2 atoms, 9×9×9 k-mesh, 5 steps): 1.7 min on 16 vCPUs (AMD EPYC)"}, {"method": "HSEsol", "program": "our DFT code", "values": {"volume": 27.33, "a": 6.025}, "minus_measured": {"volume": 0.37, "a": 0.028}, "volume_above_measured_percent": 1.4, "vCPU_hours": 0.98, "longest_run": "Our DFT code, HSEsol relaxation (2 atoms, 9×9×9 k-mesh, 5 steps): 3.5 min on 16 vCPUs (AMD EPYC)"}, {"method": "PBE0", "program": "our DFT code", "values": {"volume": 28.12, "a": 6.082}, "minus_measured": {"volume": 1.16, "a": 0.085}, "volume_above_measured_percent": 4.3, "vCPU_hours": 0.78, "longest_run": "Our DFT code, PBE0 relaxation (2 atoms, 9×9×9 k-mesh, 4 steps): 2.8 min on 16 vCPUs (Intel Xeon)"}, {"method": "r²SCAN0", "program": "our DFT code", "values": {"volume": 28.23, "a": 6.09}, "minus_measured": {"volume": 1.27, "a": 0.093}, "volume_above_measured_percent": 4.7, "vCPU_hours": 0.39, "longest_run": "Our DFT code, r²SCAN0 relaxation (2 atoms, 9×9×9 k-mesh, 4 steps): 77 s on 16 vCPUs (AMD EPYC)"}, {"method": "r²SCANh", "program": "our DFT code", "values": {"volume": 28.28, "a": 6.093}, "minus_measured": {"volume": 1.32, "a": 0.096}, "volume_above_measured_percent": 4.9, "vCPU_hours": 0.22, "longest_run": "Our DFT code, r²SCANh relaxation (2 atoms, 9×9×9 k-mesh, 2 steps): 39 s on 16 vCPUs (AMD EPYC)"}]}, "without_a_value": [{"methods": ["HSE06 in VASP"], "why": "Our set-up doesn't run it."}, {"methods": ["r²SCAN in ABINIT"], "why": "Our set-up doesn't run it."}]}